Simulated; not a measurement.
{"formula": "Bi2Te3", "space_group": "R-3m", "property": "cell", "units": {"volume": "Å³ per atom", "a": "Å", "c": "Å"}, "notes": ["The measured volume is a single paper's, mostly at room temperature, and other papers' can differ from it by 1 or 2%.", "A calculated cell leaves out zero-point and thermal expansion, unless its method names them.", "The starting structure is a measured one from the Crystallography Open Database, with 5 atoms in the primitive cell.", "A method without structure_from relaxed the crystal itself. Its time sums all of its runs on this crystal, with any search of magnetic orders. A method with structure_from starts from that ground state, whose runs its time leaves out, and so does one with relaxed_again_from, which then relaxes the crystal by its own method. Runs on elements and free atoms, which many crystals share, are mostly left out too. Machines differ, so like runs' times can differ severalfold. K-points are counted before symmetry."], "notes_on_several_methods": [{"methods": ["MACE-MPA-0 (a learned potential that was trained on PBE), at its own relaxed structure and not DFT's", "PET-MAD (a learned potential that was trained on r²SCAN), at its own relaxed structure and not DFT's", "PET-OMat (a learned potential that was trained on PBE), at its own relaxed structure and not DFT's", "PET-OMATPES (a learned potential that was trained on r²SCAN), at its own relaxed structure and not DFT's"], "note": "If its parts are held together only weakly, the volume can be far off, since the energy then changes little with the gaps between them and no potential has dispersion."}], "caution": "Some of these results are doubtful; see the notes after them.", "measured": [{"quantity": "volume", "value": 33.95, "conditions": "at an unlisted temperature", "source": "Feutelais et al., Materials Research Bulletin, 1993; COD 9012064"}, {"quantity": "a", "value": 4.395, "conditions": "at an unlisted temperature", "source": "Feutelais et al., Materials Research Bulletin, 1993; COD 9012064"}, {"quantity": "c", "value": 30.44, "conditions": "at an unlisted temperature", "source": "Feutelais et al., Materials Research Bulletin, 1993; COD 9012064"}], "calculated": {"learned potentials": [{"method": "MACE-MPA-0 (a learned potential that was trained on PBE), at its own relaxed structure and not DFT's", "program": "UPET 0.3.1; MACE 0.3.16; ASE 3.30", "calculation": "a look by learned potentials", "values": {"volume": 36.2}, "minus_measured": {"volume": 2.25}, "vCPU_hours": 0.22, "longest_run": "The learned potentials MACE-MPA-0, PET-MAD, PET-OMat and PET-OMATPES, relaxation in each (17 atoms): 29 s on 4 vCPUs (Intel Xeon)", "time_is_shared_with": ["PET-MAD", "PET-OMATPES", "PET-OMat"]}, {"method": "PET-MAD (a learned potential that was trained on r²SCAN), at its own relaxed structure and not DFT's", "program": "UPET 0.3.1; MACE 0.3.16; ASE 3.30", "calculation": "a look by learned potentials", "values": {"volume": 36.23}, "minus_measured": {"volume": 2.28}, "vCPU_hours": 0.22, "longest_run": "The learned potentials MACE-MPA-0, PET-MAD, PET-OMat and PET-OMATPES, relaxation in each (17 atoms): 29 s on 4 vCPUs (Intel Xeon)", "time_is_shared_with": ["PET-OMATPES", "PET-OMat", "MACE-MPA-0"]}, {"method": "PET-OMat (a learned potential that was trained on PBE), at its own relaxed structure and not DFT's", "program": "UPET 0.3.1; MACE 0.3.16; ASE 3.30", "calculation": "a look by learned potentials", "values": {"volume": 37.15}, "minus_measured": {"volume": 3.2}, "vCPU_hours": 0.22, "longest_run": "The learned potentials MACE-MPA-0, PET-MAD, PET-OMat and PET-OMATPES, relaxation in each (17 atoms): 29 s on 4 vCPUs (Intel Xeon)", "time_is_shared_with": ["PET-MAD", "PET-OMATPES", "MACE-MPA-0"]}, {"method": "PET-OMATPES (a learned potential that was trained on r²SCAN), at its own relaxed structure and not DFT's", "program": "UPET 0.3.1; MACE 0.3.16; ASE 3.30", "calculation": "a look by learned potentials", "values": {"volume": 36.44}, "minus_measured": {"volume": 2.49}, "vCPU_hours": 0.22, "longest_run": "The learned potentials MACE-MPA-0, PET-MAD, PET-OMat and PET-OMATPES, relaxation in each (17 atoms): 29 s on 4 vCPUs (Intel Xeon)", "time_is_shared_with": ["PET-MAD", "PET-OMat", "MACE-MPA-0"]}], "the local density approximation": [{"method": "LDA", "program": "our DFT code", "values": {"volume": 32.72, "a": 4.349, "c": 29.971}, "minus_measured": {"volume": -1.23, "a": -0.046, "c": -0.469}, "volume_above_measured_percent": -3.6, "vCPU_hours": 0.14, "longest_run": "Our DFT code, LDA relaxation (5 atoms, 121 k-points, 8 steps): 36 s on 4 vCPUs (Intel Xeon)"}], "GGAs": [{"method": "AM05", "program": "VASP 6.6.1", "caution": "Some of these results are doubtful; see the notes after them.", "values": {"volume": 50.43}, "minus_measured": {"volume": 16.48}, "volume_above_measured_percent": 48.5}, {"method": "BLYP", "program": "our DFT code", "caution": "Some of these results are doubtful; see the notes after them.", "values": {"volume": 59.23}, "minus_measured": {"volume": 25.28}, "volume_above_measured_percent": 74.5, "vCPU_hours": 0.37, "longest_run": "Our DFT code, BLYP relaxation (5 atoms, 100 k-points, 19 steps): 70 s on 4 vCPUs (Intel Xeon)"}, {"method": "PBE", "program": "VASP 6.6.1", "values": {"volume": 37.74, "a": 4.441, "c": 33.145}, "minus_measured": {"volume": 3.79, "a": 0.046, "c": 2.705}, "volume_above_measured_percent": 11.2}, {"method": "PBE", "program": "our DFT code", "values": {"volume": 36.91, "a": 4.444, "c": 32.369}, "minus_measured": {"volume": 2.96, "a": 0.049, "c": 1.929}, "volume_above_measured_percent": 8.7, "vCPU_hours": 0.27, "longest_run": "Our DFT code, PBE relaxation (5 atoms, 121 k-points, 12 steps): 1.7 min on 4 vCPUs (Intel Xeon)"}, {"method": "PBEsol", "program": "our DFT code", "values": {"volume": 33.65, "a": 4.377, "c": 30.418}, "minus_measured": {"volume": -0.3, "a": -0.018, "c": -0.022}, "volume_above_measured_percent": -0.9, "vCPU_hours": 0.15, "longest_run": "Our DFT code, PBEsol relaxation (5 atoms, 121 k-points, 9 steps): 40 s on 4 vCPUs (Intel Xeon)"}, {"method": "PBEsol", "program": "VASP 6.6.1", "values": {"volume": 34.02, "a": 4.38, "c": 30.711}, "minus_measured": {"volume": 0.07, "a": -0.015, "c": 0.271}, "volume_above_measured_percent": 0.2}, {"method": "revPBE", "program": "our DFT code", "caution": "Some of these results are doubtful; see the notes after them.", "values": {"volume": 49.3}, "minus_measured": {"volume": 15.35}, "volume_above_measured_percent": 45.2, "vCPU_hours": 0.19, "longest_run": "Our DFT code, revPBE relaxation (5 atoms, 121 k-points, 24 steps): 57 s on 4 vCPUs (Intel Xeon)"}, {"method": "RPBE", "program": "our DFT code", "caution": "Some of these results are doubtful; see the notes after them.", "values": {"volume": 45.56, "a": 4.486, "c": 39.211}, "minus_measured": {"volume": 11.61, "a": 0.091, "c": 8.771}, "volume_above_measured_percent": 34.2, "vCPU_hours": 0.13, "longest_run": "Our DFT code, RPBE relaxation (5 atoms, 121 k-points, 16 steps): 37 s on 4 vCPUs (Intel Xeon)"}], "GGAs with dispersion forces": [{"method": "BEEF-vdW", "program": "VASP 6.6.1", "values": {"volume": 38.32, "a": 4.481, "c": 33.05}, "minus_measured": {"volume": 4.37, "a": 0.086, "c": 2.61}, "volume_above_measured_percent": 12.9}, {"method": "optB86b-vdW", "program": "VASP 6.6.1", "values": {"volume": 35.03, "a": 4.413, "c": 31.162}, "minus_measured": {"volume": 1.08, "a": 0.018, "c": 0.722}, "volume_above_measured_percent": 3.2}, {"method": "optB88-vdW", "program": "VASP 6.6.1", "values": {"volume": 35.97, "a": 4.449, "c": 31.474}, "minus_measured": {"volume": 2.02, "a": 0.054, "c": 1.034}, "volume_above_measured_percent": 6.0}, {"method": "PBE+D3", "program": "our DFT code", "values": {"volume": 33.71, "a": 4.383, "c": 30.388}, "minus_measured": {"volume": -0.24, "a": -0.012, "c": -0.052}, "volume_above_measured_percent": -0.7, "vCPU_hours": 0.25, "longest_run": "Our DFT code, PBE+D3 relaxation (5 atoms, 338 k-points, 7 steps): 98 s on 4 vCPUs (Intel Xeon)"}, {"method": "rev-vdW-DF2", "program": "VASP 6.6.1", "values": {"volume": 35.19, "a": 4.423, "c": 31.16}, "minus_measured": {"volume": 1.24, "a": 0.028, "c": 0.72}, "volume_above_measured_percent": 3.7}, {"method": "revPBE+D3", "program": "our DFT code", "values": {"volume": 32.87, "a": 4.352, "c": 30.057}, "minus_measured": {"volume": -1.08, "a": -0.043, "c": -0.383}, "volume_above_measured_percent": -3.2, "vCPU_hours": 0.094, "longest_run": "Our DFT code, revPBE+D3 relaxation (5 atoms, 338 k-points, 6 steps): 33 s on 4 vCPUs (Intel Xeon)"}, {"method": "rVV10", "program": "VASP 6.6.1", "values": {"volume": 36.63, "a": 4.497, "c": 31.372}, "minus_measured": {"volume": 2.68, "a": 0.102, "c": 0.932}, "volume_above_measured_percent": 7.9}, {"method": "vdW-DF-cx", "program": "VASP 6.6.1", "values": {"volume": 34.24, "a": 4.386, "c": 30.832}, "minus_measured": {"volume": 0.29, "a": -0.009, "c": 0.392}, "volume_above_measured_percent": 0.9}, {"method": "vdW-DF2", "program": "VASP 6.6.1", "values": {"volume": 40.38, "a": 4.615, "c": 32.841}, "minus_measured": {"volume": 6.43, "a": 0.22, "c": 2.401}, "volume_above_measured_percent": 19.0}, {"method": "vdW-DF3-opt2", "program": "VASP 6.6.1", "values": {"volume": 34.93, "a": 4.417, "c": 31.01}, "minus_measured": {"volume": 0.98, "a": 0.022, "c": 0.57}, "volume_above_measured_percent": 2.9}], "meta-GGAs": [{"method": "LAK", "program": "VASP 6.6.1", "values": {"volume": 39.22, "a": 4.536, "c": 33.02}, "minus_measured": {"volume": 5.27, "a": 0.141, "c": 2.58}, "volume_above_measured_percent": 15.5}, {"method": "MS2", "program": "VASP 6.6.1", "values": {"volume": 34.96, "a": 4.368, "c": 31.734}, "minus_measured": {"volume": 1.01, "a": -0.027, "c": 1.294}, "volume_above_measured_percent": 3.0}, {"method": "OFR2", "program": "VASP 6.6.1", "values": {"volume": 34.86, "a": 4.372, "c": 31.583}, "minus_measured": {"volume": 0.91, "a": -0.023, "c": 1.143}, "volume_above_measured_percent": 2.7}, {"method": "revTPSS", "program": "VASP 6.6.1", "values": {"volume": 34.94, "a": 4.383, "c": 31.498}, "minus_measured": {"volume": 0.99, "a": -0.012, "c": 1.058}, "volume_above_measured_percent": 2.9}, {"method": "r²SCAN", "program": "our DFT code", "values": {"volume": 36.55, "a": 4.417, "c": 32.441}, "minus_measured": {"volume": 2.6, "a": 0.022, "c": 2.001}, "volume_above_measured_percent": 7.7, "vCPU_hours": 0.23, "longest_run": "Our DFT code, r²SCAN relaxation (5 atoms, 121 k-points, 11 steps): 49 s on 4 vCPUs (Intel Xeon)"}, {"method": "r²SCAN", "program": "VASP 6.6.1", "values": {"volume": 36.97, "a": 4.415, "c": 32.854}, "minus_measured": {"volume": 3.02, "a": 0.02, "c": 2.414}, "volume_above_measured_percent": 8.9}, {"method": "r²SCAN", "program": "ABINIT 10.8.3", "values": {"volume": 36.82, "a": 4.419, "c": 32.664}, "minus_measured": {"volume": 2.87, "a": 0.024, "c": 2.224}, "volume_above_measured_percent": 8.5}, {"method": "r²SCAN+D3", "program": "our DFT code", "values": {"volume": 35.05, "a": 4.392, "c": 31.475}, "minus_measured": {"volume": 1.1, "a": -0.003, "c": 1.035}, "volume_above_measured_percent": 3.3, "vCPU_hours": 0.21, "longest_run": "Our DFT code, r²SCAN+D3 relaxation (5 atoms, 338 k-points, 8 steps): 47 s on 4 vCPUs (Intel Xeon)"}, {"method": "r²SCAN+D4", "program": "our DFT code", "values": {"volume": 35.44, "a": 4.4, "c": 31.706}, "minus_measured": {"volume": 1.49, "a": 0.005, "c": 1.266}, "volume_above_measured_percent": 4.4, "vCPU_hours": 0.21, "longest_run": "Our DFT code, r²SCAN+D4 relaxation (5 atoms, 338 k-points, 8 steps): 46 s on 4 vCPUs (Intel Xeon)"}, {"method": "r²SCAN+rVV10", "program": "our DFT code", "values": {"volume": 35.06, "a": 4.393, "c": 31.47}, "minus_measured": {"volume": 1.11, "a": -0.002, "c": 1.03}, "volume_above_measured_percent": 3.3, "vCPU_hours": 0.44, "longest_run": "Our DFT code, r²SCAN+rVV10 relaxation (5 atoms, 121 k-points, 10 steps): 67 s on 4 vCPUs (Intel Xeon)"}, {"method": "r²SCAN-L", "program": "VASP 6.6.1", "values": {"volume": 37.11, "a": 4.421, "c": 32.886}, "minus_measured": {"volume": 3.16, "a": 0.026, "c": 2.446}, "volume_above_measured_percent": 9.3}, {"method": "SCAN", "program": "VASP 6.6.1", "values": {"volume": 35.84, "a": 4.402, "c": 32.038}, "minus_measured": {"volume": 1.89, "a": 0.007, "c": 1.598}, "volume_above_measured_percent": 5.6}], "hybrid functionals": [{"method": "B3LYP", "program": "our DFT code", "caution": "Some of these results are doubtful; see the notes after them.", "values": {"volume": 51.38}, "minus_measured": {"volume": 17.43}, "volume_above_measured_percent": 51.4, "vCPU_hours": 2.7, "longest_run": "Our DFT code, B3LYP relaxation (5 atoms, 50 k-points, 22 steps): 6.9 min on 16 vCPUs (Intel Xeon)"}, {"method": "HSE06", "program": "our DFT code", "values": {"volume": 36.36, "a": 4.387, "c": 32.724}, "minus_measured": {"volume": 2.41, "a": -0.008, "c": 2.284}, "volume_above_measured_percent": 7.1, "vCPU_hours": 1.8, "longest_run": "Our DFT code, HSE06 relaxation (5 atoms, 50 k-points, 7 steps): 5.1 min on 16 vCPUs (Intel Xeon)"}, {"method": "HSE06+D3", "program": "our DFT code", "values": {"volume": 32.39, "a": 4.316, "c": 30.119}, "minus_measured": {"volume": -1.56, "a": -0.079, "c": -0.321}, "volume_above_measured_percent": -4.6, "vCPU_hours": 1.5, "longest_run": "Our DFT code, HSE06+D3 relaxation (5 atoms, 50 k-points, 6 steps): 2.8 min on 16 vCPUs (Intel Xeon)"}, {"method": "HSEsol", "program": "our DFT code", "values": {"volume": 33.85, "a": 4.351, "c": 30.964}, "minus_measured": {"volume": -0.1, "a": -0.044, "c": 0.524}, "volume_above_measured_percent": -0.3, "vCPU_hours": 1.1, "longest_run": "Our DFT code, HSEsol relaxation (5 atoms, 50 k-points, 8 steps): 2.4 min on 16 vCPUs (Intel Xeon)"}, {"method": "PBE0", "program": "our DFT code", "values": {"volume": 36.39, "a": 4.385, "c": 32.779}, "minus_measured": {"volume": 2.44, "a": -0.01, "c": 2.339}, "volume_above_measured_percent": 7.2, "vCPU_hours": 1.8, "longest_run": "Our DFT code, PBE0 relaxation (5 atoms, 50 k-points, 7 steps): 5.1 min on 16 vCPUs (Intel Xeon)"}, {"method": "r²SCAN0", "program": "our DFT code", "values": {"volume": 36.06, "a": 4.38, "c": 32.559}, "minus_measured": {"volume": 2.11, "a": -0.015, "c": 2.119}, "volume_above_measured_percent": 6.2, "vCPU_hours": 5.5, "longest_run": "Our DFT code, r²SCAN0 single point with band energies (5 atoms, 100 k-points, bands at 6 k-points): 10 min on 16 vCPUs (Intel Xeon)"}, {"method": "r²SCANh", "program": "our DFT code", "values": {"volume": 36.34, "a": 4.4, "c": 32.513}, "minus_measured": {"volume": 2.39, "a": 0.005, "c": 2.073}, "volume_above_measured_percent": 7.0, "vCPU_hours": 1.1, "longest_run": "Our DFT code, r²SCANh single point with band energies (5 atoms, 100 k-points, bands at 6 k-points): 76 s on 16 vCPUs (Intel Xeon)"}]}, "notes_on_the_results": {"notes_on_several_methods": [{"methods": ["AM05", "BLYP", "revPBE", "RPBE", "B3LYP", "HSE06 in VASP 6.6.1"], "note": "Its relaxation moved far from the starting structure, so its bonding may differ from the real crystal's."}, {"methods": ["AM05", "BLYP", "revPBE", "RPBE", "B3LYP"], "note": "Its layers, chains or molecules are all but unbound in this functional, so its volume probably depends on where the relaxation stopped."}]}}